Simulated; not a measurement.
{"formula": "Bi", "space_group": "R-3m", "property": "stiffness", "units": {"bulk modulus": "GPa", "isotropic shear modulus": "GPa", "elastic constant C₁₁": "GPa", "elastic constant C₁₂": "GPa", "elastic constant C₁₃": "GPa", "elastic constant C₃₃": "GPa", "elastic constant C₄₄": "GPa", "elastic constant C₆₆": "GPa"}, "notes": ["Crystals usually soften as they warm, so a modulus that is measured at room temperature tends to lie below the true one at 0 K.", "The starting structure is a measured one from the Crystallography Open Database, with 2 atoms in the primitive cell.", "A method without structure_from relaxed the crystal itself. Its time sums all of its runs on this crystal, with any search of magnetic orders. A method with structure_from starts from that ground state, whose runs its time leaves out, and so does one with relaxed_again_from, which then relaxes the crystal by its own method. Runs on elements and free atoms, which many crystals share, are mostly left out too. Machines differ, so like runs' times can differ severalfold. K-points are counted before symmetry."], "notes_on_several_methods": [{"methods": ["B3LYP", "B3LYP, Hill's mean", "B3LYP, Reuss's bound, as under hydrostatic pressure", "PBE0", "PBE0, Hill's mean", "PBE0, Reuss's bound, as under hydrostatic pressure", "r²SCAN0", "r²SCAN0, Hill's mean", "r²SCAN0, Reuss's bound, as under hydrostatic pressure", "r²SCANh", "r²SCANh, Hill's mean", "r²SCANh, Reuss's bound, as under hydrostatic pressure"], "note": "With unscreened exchange a metal's shear constants may be further off."}], "caution": "Some of these results are doubtful; see the notes after them.", "measured": [{"quantity": "bulk modulus", "value": 34.2, "conditions": "at 4.2 K, from ultrasonic wave velocities, on a single crystal", "source": "assessed by Arnaud et al., arXiv:1602.08959, 2016"}, {"quantity": "isotropic shear modulus", "value": 11.9, "conditions": "at room temperature, on a polycrystal", "source": "quoted by Berryman, Journal of the Mechanics and Physics of Solids, 2004"}, {"quantity": "isotropic Poisson's ratio", "value": 0.33, "conditions": "at room temperature", "source": "quoted by Wikipedia"}, {"quantity": "elastic constant C₁₁", "value": 63.4, "conditions": "at 290 K, by ultrasonic pulse echo overlap, on a single crystal", "source": "Lichnowski, thesis, 1975"}, {"quantity": "elastic constant C₁₂", "value": 24.5, "conditions": "at 290 K, by ultrasonic pulse echo overlap, on a single crystal", "source": "Lichnowski, thesis, 1975"}, {"quantity": "elastic constant C₁₃", "value": 24.9, "conditions": "at 290 K, by ultrasonic pulse echo overlap, on a single crystal", "source": "Lichnowski, thesis, 1975"}, {"quantity": "elastic constant C₃₃", "value": 37.9, "conditions": "at 290 K, by ultrasonic pulse echo overlap, on a single crystal", "source": "Lichnowski, thesis, 1975"}, {"quantity": "elastic constant C₄₄", "value": 11.5, "conditions": "at 290 K, by ultrasonic pulse echo overlap, on a single crystal", "source": "Lichnowski, thesis, 1975"}, {"quantity": "elastic constant C₆₆", "value": 19.4, "conditions": "at 290 K, by ultrasonic pulse echo overlap, on a single crystal", "source": "Lichnowski, thesis, 1975"}], "calculated": {"the local density approximation": [{"method": "LDA", "program": "our DFT code", "structure_from": "LDA", "calculation": "small strains", "values": {"isotropic shear modulus": 19.8, "isotropic Poisson's ratio": 0.302, "elastic constant C₁₁": 88.7, "elastic constant C₁₂": 27.9, "elastic constant C₁₃": 30.7, "elastic constant C₃₃": 49.8, "elastic constant C₄₄": 18.4, "elastic constant C₆₆": 30.4}, "minus_measured": {"isotropic shear modulus": 7.9, "isotropic Poisson's ratio": -0.028, "elastic constant C₁₁": 25.3, "elastic constant C₁₂": 3.4, "elastic constant C₁₃": 5.8, "elastic constant C₃₃": 11.9, "elastic constant C₄₄": 6.9, "elastic constant C₆₆": 11.0}, "vCPU_hours": 0.54, "longest_run": "Our DFT code, LDA relaxation in a fixed cell for the elastic constants (2 atoms, 18×18×18 k-mesh, 6 steps): 39 s on 16 vCPUs (AMD EPYC)", "time_is_shared_with": ["LDA, Hill's mean", "LDA, Reuss's bound, as under hydrostatic pressure"]}, {"method": "LDA, Hill's mean", "program": "our DFT code", "structure_from": "LDA", "calculation": "small strains", "values": {"bulk modulus": 43.5}, "minus_measured": {"bulk modulus": 9.3}, "vCPU_hours": 0.54, "longest_run": "Our DFT code, LDA relaxation in a fixed cell for the elastic constants (2 atoms, 18×18×18 k-mesh, 6 steps): 39 s on 16 vCPUs (AMD EPYC)", "time_is_shared_with": ["LDA, Reuss's bound, as under hydrostatic pressure", "LDA"]}, {"method": "LDA, Reuss's bound, as under hydrostatic pressure", "program": "our DFT code", "structure_from": "LDA", "calculation": "small strains", "values": {"bulk modulus": 42.0}, "minus_measured": {"bulk modulus": 7.8}, "vCPU_hours": 0.54, "longest_run": "Our DFT code, LDA relaxation in a fixed cell for the elastic constants (2 atoms, 18×18×18 k-mesh, 6 steps): 39 s on 16 vCPUs (AMD EPYC)", "time_is_shared_with": ["LDA, Hill's mean", "LDA"]}], "GGAs": [{"method": "BLYP", "program": "our DFT code", "structure_from": "BLYP", "calculation": "small strains", "values": {"isotropic shear modulus": 6.24, "isotropic Poisson's ratio": 0.306, "elastic constant C₁₁": 48.6, "elastic constant C₁₂": 16.1, "elastic constant C₁₃": 9.6, "elastic constant C₃₃": 8.5, "elastic constant C₄₄": 2.4, "elastic constant C₆₆": 16.3}, "minus_measured": {"isotropic shear modulus": -5.66, "isotropic Poisson's ratio": -0.024, "elastic constant C₁₁": -14.8, "elastic constant C₁₂": -8.4, "elastic constant C₁₃": -15.3, "elastic constant C₃₃": -29.4, "elastic constant C₄₄": -9.1, "elastic constant C₆₆": -3.1}, "vCPU_hours": 0.49, "longest_run": "Our DFT code, BLYP relaxation in a fixed cell for the elastic constants (2 atoms, 18×18×18 k-mesh, 4 steps): 37 s on 16 vCPUs (Intel Xeon)", "time_is_shared_with": ["BLYP, Hill's mean", "BLYP, Reuss's bound, as under hydrostatic pressure"]}, {"method": "BLYP, Hill's mean", "program": "our DFT code", "structure_from": "BLYP", "calculation": "small strains", "values": {"bulk modulus": 14.0}, "minus_measured": {"bulk modulus": -20.2}, "vCPU_hours": 0.49, "longest_run": "Our DFT code, BLYP relaxation in a fixed cell for the elastic constants (2 atoms, 18×18×18 k-mesh, 4 steps): 37 s on 16 vCPUs (Intel Xeon)", "time_is_shared_with": ["BLYP, Reuss's bound, as under hydrostatic pressure", "BLYP"]}, {"method": "BLYP, Reuss's bound, as under hydrostatic pressure", "program": "our DFT code", "structure_from": "BLYP", "calculation": "small strains", "values": {"bulk modulus": 8.44}, "minus_measured": {"bulk modulus": -25.76}, "vCPU_hours": 0.49, "longest_run": "Our DFT code, BLYP relaxation in a fixed cell for the elastic constants (2 atoms, 18×18×18 k-mesh, 4 steps): 37 s on 16 vCPUs (Intel Xeon)", "time_is_shared_with": ["BLYP, Hill's mean", "BLYP"]}, {"method": "PBE", "program": "our DFT code", "structure_from": "PBE", "calculation": "small strains", "values": {"isotropic shear modulus": 12.9, "isotropic Poisson's ratio": 0.306, "elastic constant C₁₁": 67.3, "elastic constant C₁₂": 22.8, "elastic constant C₁₃": 19.6, "elastic constant C₃₃": 28.5, "elastic constant C₄₄": 9.8, "elastic constant C₆₆": 22.2}, "minus_measured": {"isotropic shear modulus": 1.0, "isotropic Poisson's ratio": -0.024, "elastic constant C₁₁": 3.9, "elastic constant C₁₂": -1.7, "elastic constant C₁₃": -5.3, "elastic constant C₃₃": -9.4, "elastic constant C₄₄": -1.7, "elastic constant C₆₆": 2.8}, "vCPU_hours": 0.61, "longest_run": "Our DFT code, PBE relaxation in a fixed cell for the elastic constants (2 atoms, 18×18×18 k-mesh, 4 steps): 49 s on 16 vCPUs (Intel Xeon)", "time_is_shared_with": ["PBE, Hill's mean", "PBE, Reuss's bound, as under hydrostatic pressure"]}, {"method": "PBE, Hill's mean", "program": "our DFT code", "structure_from": "PBE", "calculation": "small strains", "values": {"bulk modulus": 29.1}, "minus_measured": {"bulk modulus": -5.1}, "vCPU_hours": 0.61, "longest_run": "Our DFT code, PBE relaxation in a fixed cell for the elastic constants (2 atoms, 18×18×18 k-mesh, 4 steps): 49 s on 16 vCPUs (Intel Xeon)", "time_is_shared_with": ["PBE, Reuss's bound, as under hydrostatic pressure", "PBE"]}, {"method": "PBE, Reuss's bound, as under hydrostatic pressure", "program": "our DFT code", "structure_from": "PBE", "calculation": "small strains", "values": {"bulk modulus": 26.2}, "minus_measured": {"bulk modulus": -8.0}, "vCPU_hours": 0.61, "longest_run": "Our DFT code, PBE relaxation in a fixed cell for the elastic constants (2 atoms, 18×18×18 k-mesh, 4 steps): 49 s on 16 vCPUs (Intel Xeon)", "time_is_shared_with": ["PBE, Hill's mean", "PBE"]}, {"method": "PBEsol", "program": "our DFT code", "structure_from": "PBEsol", "calculation": "small strains", "values": {"isotropic shear modulus": 17.9, "isotropic Poisson's ratio": 0.303, "elastic constant C₁₁": 82.0, "elastic constant C₁₂": 26.5, "elastic constant C₁₃": 27.7, "elastic constant C₃₃": 43.6, "elastic constant C₄₄": 16.5, "elastic constant C₆₆": 27.7}, "minus_measured": {"isotropic shear modulus": 6.0, "isotropic Poisson's ratio": -0.027, "elastic constant C₁₁": 18.6, "elastic constant C₁₂": 2.0, "elastic constant C₁₃": 2.8, "elastic constant C₃₃": 5.7, "elastic constant C₄₄": 5.0, "elastic constant C₆₆": 8.3}, "vCPU_hours": 0.51, "longest_run": "Our DFT code, PBEsol relaxation in a fixed cell for the elastic constants (2 atoms, 18×18×18 k-mesh, 5 steps): 47 s on 16 vCPUs (AMD EPYC)", "time_is_shared_with": ["PBEsol, Hill's mean", "PBEsol, Reuss's bound, as under hydrostatic pressure"]}, {"method": "PBEsol, Hill's mean", "program": "our DFT code", "structure_from": "PBEsol", "calculation": "small strains", "values": {"bulk modulus": 39.5}, "minus_measured": {"bulk modulus": 5.3}, "vCPU_hours": 0.51, "longest_run": "Our DFT code, PBEsol relaxation in a fixed cell for the elastic constants (2 atoms, 18×18×18 k-mesh, 5 steps): 47 s on 16 vCPUs (AMD EPYC)", "time_is_shared_with": ["PBEsol, Reuss's bound, as under hydrostatic pressure", "PBEsol"]}, {"method": "PBEsol, Reuss's bound, as under hydrostatic pressure", "program": "our DFT code", "structure_from": "PBEsol", "calculation": "small strains", "values": {"bulk modulus": 37.6}, "minus_measured": {"bulk modulus": 3.4}, "vCPU_hours": 0.51, "longest_run": "Our DFT code, PBEsol relaxation in a fixed cell for the elastic constants (2 atoms, 18×18×18 k-mesh, 5 steps): 47 s on 16 vCPUs (AMD EPYC)", "time_is_shared_with": ["PBEsol, Hill's mean", "PBEsol"]}, {"method": "revPBE", "program": "our DFT code", "structure_from": "revPBE", "calculation": "small strains", "values": {"isotropic shear modulus": 10.1, "isotropic Poisson's ratio": 0.307, "elastic constant C₁₁": 59.6, "elastic constant C₁₂": 20.6, "elastic constant C₁₃": 15.5, "elastic constant C₃₃": 19.3, "elastic constant C₄₄": 6.7, "elastic constant C₆₆": 19.5}, "minus_measured": {"isotropic shear modulus": -1.8, "isotropic Poisson's ratio": -0.023, "elastic constant C₁₁": -3.8, "elastic constant C₁₂": -3.9, "elastic constant C₁₃": -9.4, "elastic constant C₃₃": -18.6, "elastic constant C₄₄": -4.8, "elastic constant C₆₆": 0.1}, "vCPU_hours": 0.56, "longest_run": "Our DFT code, revPBE relaxation in a fixed cell for the elastic constants (2 atoms, 18×18×18 k-mesh, 4 steps): 46 s on 16 vCPUs (AMD EPYC)", "time_is_shared_with": ["revPBE, Hill's mean", "revPBE, Reuss's bound, as under hydrostatic pressure"]}, {"method": "revPBE, Hill's mean", "program": "our DFT code", "structure_from": "revPBE", "calculation": "small strains", "values": {"bulk modulus": 22.8}, "minus_measured": {"bulk modulus": -11.4}, "vCPU_hours": 0.56, "longest_run": "Our DFT code, revPBE relaxation in a fixed cell for the elastic constants (2 atoms, 18×18×18 k-mesh, 4 steps): 46 s on 16 vCPUs (AMD EPYC)", "time_is_shared_with": ["revPBE, Reuss's bound, as under hydrostatic pressure", "revPBE"]}, {"method": "revPBE, Reuss's bound, as under hydrostatic pressure", "program": "our DFT code", "structure_from": "revPBE", "calculation": "small strains", "values": {"bulk modulus": 18.8}, "minus_measured": {"bulk modulus": -15.4}, "vCPU_hours": 0.56, "longest_run": "Our DFT code, revPBE relaxation in a fixed cell for the elastic constants (2 atoms, 18×18×18 k-mesh, 4 steps): 46 s on 16 vCPUs (AMD EPYC)", "time_is_shared_with": ["revPBE, Hill's mean", "revPBE"]}, {"method": "RPBE", "program": "our DFT code", "structure_from": "RPBE", "calculation": "small strains", "values": {"isotropic shear modulus": 8.96, "isotropic Poisson's ratio": 0.304, "elastic constant C₁₁": 56.2, "elastic constant C₁₂": 19.5, "elastic constant C₁₃": 13.8, "elastic constant C₃₃": 15.3, "elastic constant C₄₄": 5.5, "elastic constant C₆₆": 18.4}, "minus_measured": {"isotropic shear modulus": -2.94, "isotropic Poisson's ratio": -0.026, "elastic constant C₁₁": -7.2, "elastic constant C₁₂": -5.0, "elastic constant C₁₃": -11.1, "elastic constant C₃₃": -22.6, "elastic constant C₄₄": -6.0, "elastic constant C₆₆": -1.0}, "vCPU_hours": 0.47, "longest_run": "Our DFT code, RPBE relaxation in a fixed cell for the elastic constants (2 atoms, 18×18×18 k-mesh, 4 steps): 36 s on 16 vCPUs (Intel Xeon)", "time_is_shared_with": ["RPBE, Hill's mean", "RPBE, Reuss's bound, as under hydrostatic pressure"]}, {"method": "RPBE, Hill's mean", "program": "our DFT code", "structure_from": "RPBE", "calculation": "small strains", "values": {"bulk modulus": 19.9}, "minus_measured": {"bulk modulus": -14.3}, "vCPU_hours": 0.47, "longest_run": "Our DFT code, RPBE relaxation in a fixed cell for the elastic constants (2 atoms, 18×18×18 k-mesh, 4 steps): 36 s on 16 vCPUs (Intel Xeon)", "time_is_shared_with": ["RPBE, Reuss's bound, as under hydrostatic pressure", "RPBE"]}, {"method": "RPBE, Reuss's bound, as under hydrostatic pressure", "program": "our DFT code", "structure_from": "RPBE", "calculation": "small strains", "values": {"bulk modulus": 15.2}, "minus_measured": {"bulk modulus": -19.0}, "vCPU_hours": 0.47, "longest_run": "Our DFT code, RPBE relaxation in a fixed cell for the elastic constants (2 atoms, 18×18×18 k-mesh, 4 steps): 36 s on 16 vCPUs (Intel Xeon)", "time_is_shared_with": ["RPBE, Hill's mean", "RPBE"]}], "GGAs with dispersion forces": [{"method": "BEEF-vdW", "program": "VASP 6.6.1", "structure_from": "BEEF-vdW", "calculation": "small strains", "values": {"isotropic shear modulus": 11.5, "isotropic Poisson's ratio": 0.299, "elastic constant C₁₁": 59.1, "elastic constant C₁₂": 19.8, "elastic constant C₁₃": 16.8, "elastic constant C₃₃": 23.5, "elastic constant C₄₄": 9.1, "elastic constant C₆₆": 19.7}, "minus_measured": {"isotropic shear modulus": -0.4, "isotropic Poisson's ratio": -0.031, "elastic constant C₁₁": -4.3, "elastic constant C₁₂": -4.7, "elastic constant C₁₃": -8.1, "elastic constant C₃₃": -14.4, "elastic constant C₄₄": -2.4, "elastic constant C₆₆": 0.3}}, {"method": "BEEF-vdW, Hill's mean", "program": "VASP 6.6.1", "structure_from": "BEEF-vdW", "calculation": "small strains", "values": {"bulk modulus": 24.8}, "minus_measured": {"bulk modulus": -9.4}}, {"method": "BEEF-vdW, Reuss's bound, as under hydrostatic pressure", "program": "VASP 6.6.1", "structure_from": "BEEF-vdW", "calculation": "small strains", "values": {"bulk modulus": 22.0}, "minus_measured": {"bulk modulus": -12.2}}, {"method": "optB88-vdW", "program": "VASP 6.6.1", "structure_from": "optB88-vdW", "calculation": "small strains", "values": {"isotropic shear modulus": 14.8, "isotropic Poisson's ratio": 0.305, "elastic constant C₁₁": 72.0, "elastic constant C₁₂": 23.4, "elastic constant C₁₃": 22.8, "elastic constant C₃₃": 35.0, "elastic constant C₄₄": 12.7, "elastic constant C₆₆": 24.3}, "minus_measured": {"isotropic shear modulus": 2.9, "isotropic Poisson's ratio": -0.025, "elastic constant C₁₁": 8.6, "elastic constant C₁₂": -1.1, "elastic constant C₁₃": -2.1, "elastic constant C₃₃": -2.9, "elastic constant C₄₄": 1.2, "elastic constant C₆₆": 4.9}}, {"method": "optB88-vdW, Hill's mean", "program": "VASP 6.6.1", "structure_from": "optB88-vdW", "calculation": "small strains", "values": {"bulk modulus": 33.1}, "minus_measured": {"bulk modulus": -1.1}}, {"method": "optB88-vdW, Reuss's bound, as under hydrostatic pressure", "program": "VASP 6.6.1", "structure_from": "optB88-vdW", "calculation": "small strains", "values": {"bulk modulus": 31.0}, "minus_measured": {"bulk modulus": -3.2}}, {"method": "PBE+D3", "program": "our DFT code", "structure_from": "PBE+D3", "calculation": "small strains", "values": {"isotropic shear modulus": 19.0, "isotropic Poisson's ratio": 0.293, "elastic constant C₁₁": 82.1, "elastic constant C₁₂": 24.9, "elastic constant C₁₃": 28.0, "elastic constant C₃₃": 44.3, "elastic constant C₄₄": 19.4, "elastic constant C₆₆": 28.6}, "minus_measured": {"isotropic shear modulus": 7.1, "isotropic Poisson's ratio": -0.037, "elastic constant C₁₁": 18.7, "elastic constant C₁₂": 0.4, "elastic constant C₁₃": 3.1, "elastic constant C₃₃": 6.4, "elastic constant C₄₄": 7.9, "elastic constant C₆₆": 9.2}, "vCPU_hours": 0.58, "longest_run": "Our DFT code, PBE+D3 relaxation in a fixed cell for the elastic constants (2 atoms, 18×18×18 k-mesh, 5 steps): 51 s on 16 vCPUs (AMD EPYC)", "time_is_shared_with": ["PBE+D3, Hill's mean", "PBE+D3, Reuss's bound, as under hydrostatic pressure"]}, {"method": "PBE+D3, Hill's mean", "program": "our DFT code", "structure_from": "PBE+D3", "calculation": "small strains", "values": {"bulk modulus": 39.6}, "minus_measured": {"bulk modulus": 5.4}, "vCPU_hours": 0.58, "longest_run": "Our DFT code, PBE+D3 relaxation in a fixed cell for the elastic constants (2 atoms, 18×18×18 k-mesh, 5 steps): 51 s on 16 vCPUs (AMD EPYC)", "time_is_shared_with": ["PBE+D3, Reuss's bound, as under hydrostatic pressure", "PBE+D3"]}, {"method": "PBE+D3, Reuss's bound, as under hydrostatic pressure", "program": "our DFT code", "structure_from": "PBE+D3", "calculation": "small strains", "values": {"bulk modulus": 37.9}, "minus_measured": {"bulk modulus": 3.7}, "vCPU_hours": 0.58, "longest_run": "Our DFT code, PBE+D3 relaxation in a fixed cell for the elastic constants (2 atoms, 18×18×18 k-mesh, 5 steps): 51 s on 16 vCPUs (AMD EPYC)", "time_is_shared_with": ["PBE+D3, Hill's mean", "PBE+D3"]}, {"method": "rev-vdW-DF2", "program": "VASP 6.6.1", "structure_from": "rev-vdW-DF2", "calculation": "small strains", "values": {"isotropic shear modulus": 15.9, "isotropic Poisson's ratio": 0.298, "elastic constant C₁₁": 74.2, "elastic constant C₁₂": 23.1, "elastic constant C₁₃": 23.3, "elastic constant C₃₃": 36.9, "elastic constant C₄₄": 14.2, "elastic constant C₆₆": 25.6}, "minus_measured": {"isotropic shear modulus": 4.0, "isotropic Poisson's ratio": -0.032, "elastic constant C₁₁": 10.8, "elastic constant C₁₂": -1.4, "elastic constant C₁₃": -1.6, "elastic constant C₃₃": -1.0, "elastic constant C₄₄": 2.7, "elastic constant C₆₆": 6.2}}, {"method": "rev-vdW-DF2, Hill's mean", "program": "VASP 6.6.1", "structure_from": "rev-vdW-DF2", "calculation": "small strains", "values": {"bulk modulus": 34.1}, "minus_measured": {"bulk modulus": -0.1}}, {"method": "rev-vdW-DF2, Reuss's bound, as under hydrostatic pressure", "program": "VASP 6.6.1", "structure_from": "rev-vdW-DF2", "calculation": "small strains", "values": {"bulk modulus": 32.2}, "minus_measured": {"bulk modulus": -2.0}}, {"method": "revPBE+D3", "program": "our DFT code", "structure_from": "revPBE+D3", "calculation": "small strains", "values": {"bulk modulus": 43.0, "isotropic shear modulus": 21.5, "isotropic Poisson's ratio": 0.286, "elastic constant C₁₁": 87.4, "elastic constant C₁₂": 24.7, "elastic constant C₁₃": 31.0, "elastic constant C₃₃": 50.0, "elastic constant C₄₄": 24.7, "elastic constant C₆₆": 31.3}, "minus_measured": {"bulk modulus": 8.8, "isotropic shear modulus": 9.6, "isotropic Poisson's ratio": -0.044, "elastic constant C₁₁": 24.0, "elastic constant C₁₂": 0.2, "elastic constant C₁₃": 6.1, "elastic constant C₃₃": 12.1, "elastic constant C₄₄": 13.2, "elastic constant C₆₆": 11.9}, "vCPU_hours": 0.63, "longest_run": "Our DFT code, revPBE+D3 relaxation in a fixed cell for the elastic constants (2 atoms, 18×18×18 k-mesh, 5 steps): 42 s on 16 vCPUs (AMD EPYC)"}, {"method": "rVV10", "program": "VASP 6.6.1", "structure_from": "rVV10", "calculation": "small strains", "values": {"isotropic shear modulus": 14.6, "isotropic Poisson's ratio": 0.309, "elastic constant C₁₁": 70.3, "elastic constant C₁₂": 23.3, "elastic constant C₁₃": 23.0, "elastic constant C₃₃": 36.5, "elastic constant C₄₄": 12.1, "elastic constant C₆₆": 23.5}, "minus_measured": {"isotropic shear modulus": 2.7, "isotropic Poisson's ratio": -0.021, "elastic constant C₁₁": 6.9, "elastic constant C₁₂": -1.2, "elastic constant C₁₃": -1.9, "elastic constant C₃₃": -1.4, "elastic constant C₄₄": 0.6, "elastic constant C₆₆": 4.1}}, {"method": "rVV10, Hill's mean", "program": "VASP 6.6.1", "structure_from": "rVV10", "calculation": "small strains", "values": {"bulk modulus": 33.3}, "minus_measured": {"bulk modulus": -0.9}}, {"method": "rVV10, Reuss's bound, as under hydrostatic pressure", "program": "VASP 6.6.1", "structure_from": "rVV10", "calculation": "small strains", "values": {"bulk modulus": 31.6}, "minus_measured": {"bulk modulus": -2.6}}, {"method": "vdW-DF2", "program": "VASP 6.6.1", "structure_from": "vdW-DF2", "calculation": "small strains", "values": {"isotropic shear modulus": 9.6, "isotropic Poisson's ratio": 0.302, "elastic constant C₁₁": 52.7, "elastic constant C₁₂": 17.0, "elastic constant C₁₃": 13.9, "elastic constant C₃₃": 19.4, "elastic constant C₄₄": 6.5, "elastic constant C₆₆": 17.9}, "minus_measured": {"isotropic shear modulus": -2.3, "isotropic Poisson's ratio": -0.028, "elastic constant C₁₁": -10.7, "elastic constant C₁₂": -7.5, "elastic constant C₁₃": -11.0, "elastic constant C₃₃": -18.5, "elastic constant C₄₄": -5.0, "elastic constant C₆₆": -1.5}}, {"method": "vdW-DF2, Hill's mean", "program": "VASP 6.6.1", "structure_from": "vdW-DF2", "calculation": "small strains", "values": {"bulk modulus": 21.0}, "minus_measured": {"bulk modulus": -13.2}}, {"method": "vdW-DF2, Reuss's bound, as under hydrostatic pressure", "program": "VASP 6.6.1", "structure_from": "vdW-DF2", "calculation": "small strains", "values": {"bulk modulus": 18.3}, "minus_measured": {"bulk modulus": -15.9}}, {"method": "vdW-DF3-opt2", "program": "VASP 6.6.1", "structure_from": "vdW-DF3-opt2", "calculation": "small strains", "values": {"isotropic shear modulus": 16.3, "isotropic Poisson's ratio": 0.297, "elastic constant C₁₁": 75.5, "elastic constant C₁₂": 23.5, "elastic constant C₁₃": 23.9, "elastic constant C₃₃": 37.7, "elastic constant C₄₄": 14.8, "elastic constant C₆₆": 26.0}, "minus_measured": {"isotropic shear modulus": 4.4, "isotropic Poisson's ratio": -0.033, "elastic constant C₁₁": 12.1, "elastic constant C₁₂": -1.0, "elastic constant C₁₃": -1.0, "elastic constant C₃₃": -0.2, "elastic constant C₄₄": 3.3, "elastic constant C₆₆": 6.6}}, {"method": "vdW-DF3-opt2, Hill's mean", "program": "VASP 6.6.1", "structure_from": "vdW-DF3-opt2", "calculation": "small strains", "values": {"bulk modulus": 34.8}, "minus_measured": {"bulk modulus": 0.6}}, {"method": "vdW-DF3-opt2, Reuss's bound, as under hydrostatic pressure", "program": "VASP 6.6.1", "structure_from": "vdW-DF3-opt2", "calculation": "small strains", "values": {"bulk modulus": 32.9}, "minus_measured": {"bulk modulus": -1.3}}], "meta-GGAs": [{"method": "LAK", "program": "VASP 6.6.1", "structure_from": "LAK", "calculation": "small strains", "values": {"isotropic shear modulus": 8.64, "isotropic Poisson's ratio": 0.311, "elastic constant C₁₁": 52.8, "elastic constant C₁₂": 17.4, "elastic constant C₁₃": 13.2, "elastic constant C₃₃": 17.3, "elastic constant C₄₄": 4.8, "elastic constant C₆₆": 17.7}, "minus_measured": {"isotropic shear modulus": -3.26, "isotropic Poisson's ratio": -0.019, "elastic constant C₁₁": -10.6, "elastic constant C₁₂": -7.1, "elastic constant C₁₃": -11.7, "elastic constant C₃₃": -20.6, "elastic constant C₄₄": -6.7, "elastic constant C₆₆": -1.7}}, {"method": "LAK, Hill's mean", "program": "VASP 6.6.1", "structure_from": "LAK", "calculation": "small strains", "values": {"bulk modulus": 20.0}, "minus_measured": {"bulk modulus": -14.2}}, {"method": "LAK, Reuss's bound, as under hydrostatic pressure", "program": "VASP 6.6.1", "structure_from": "LAK", "calculation": "small strains", "values": {"bulk modulus": 16.7}, "minus_measured": {"bulk modulus": -17.5}}, {"method": "r²SCAN", "program": "our DFT code", "structure_from": "r²SCAN", "calculation": "small strains", "values": {"isotropic shear modulus": 13.9, "isotropic Poisson's ratio": 0.292, "elastic constant C₁₁": 72.3, "elastic constant C₁₂": 24.0, "elastic constant C₁₃": 19.9, "elastic constant C₃₃": 25.3, "elastic constant C₄₄": 11.7, "elastic constant C₆₆": 24.1}, "minus_measured": {"isotropic shear modulus": 2.0, "isotropic Poisson's ratio": -0.038, "elastic constant C₁₁": 8.9, "elastic constant C₁₂": -0.5, "elastic constant C₁₃": -5.0, "elastic constant C₃₃": -12.6, "elastic constant C₄₄": 0.2, "elastic constant C₆₆": 4.7}, "vCPU_hours": 1.3, "longest_run": "Our DFT code, r²SCAN relaxation in a fixed cell for the elastic constants (2 atoms, 18×18×18 k-mesh, 4 steps): 94 s on 16 vCPUs (Intel Xeon)", "time_is_shared_with": ["r²SCAN, Hill's mean", "r²SCAN, Reuss's bound, as under hydrostatic pressure"]}, {"method": "r²SCAN", "program": "VASP 6.6.1", "structure_from": "r²SCAN", "calculation": "small strains", "values": {"isotropic shear modulus": 14.5, "isotropic Poisson's ratio": 0.289, "elastic constant C₁₁": 74.2, "elastic constant C₁₂": 24.2, "elastic constant C₁₃": 19.5, "elastic constant C₃₃": 26.7, "elastic constant C₄₄": 12.0, "elastic constant C₆₆": 25.0}, "minus_measured": {"isotropic shear modulus": 2.6, "isotropic Poisson's ratio": -0.041, "elastic constant C₁₁": 10.8, "elastic constant C₁₂": -0.3, "elastic constant C₁₃": -5.4, "elastic constant C₃₃": -11.2, "elastic constant C₄₄": 0.5, "elastic constant C₆₆": 5.6}}, {"method": "r²SCAN+D3", "program": "our DFT code", "structure_from": "r²SCAN+D3", "calculation": "small strains", "values": {"isotropic shear modulus": 16.8, "isotropic Poisson's ratio": 0.286, "elastic constant C₁₁": 79.6, "elastic constant C₁₂": 24.9, "elastic constant C₁₃": 23.0, "elastic constant C₃₃": 32.7, "elastic constant C₄₄": 15.8, "elastic constant C₆₆": 27.4}, "minus_measured": {"isotropic shear modulus": 4.9, "isotropic Poisson's ratio": -0.044, "elastic constant C₁₁": 16.2, "elastic constant C₁₂": 0.4, "elastic constant C₁₃": -1.9, "elastic constant C₃₃": -5.2, "elastic constant C₄₄": 4.3, "elastic constant C₆₆": 8.0}, "vCPU_hours": 1.3, "longest_run": "Our DFT code, r²SCAN+D3 relaxation in a fixed cell for the elastic constants (2 atoms, 18×18×18 k-mesh, 4 steps): 98 s on 16 vCPUs (AMD EPYC)", "time_is_shared_with": ["r²SCAN+D3, Hill's mean", "r²SCAN+D3, Reuss's bound, as under hydrostatic pressure"]}, {"method": "r²SCAN+D3, Hill's mean", "program": "our DFT code", "structure_from": "r²SCAN+D3", "calculation": "small strains", "values": {"bulk modulus": 33.7}, "minus_measured": {"bulk modulus": -0.5}, "vCPU_hours": 1.3, "longest_run": "Our DFT code, r²SCAN+D3 relaxation in a fixed cell for the elastic constants (2 atoms, 18×18×18 k-mesh, 4 steps): 98 s on 16 vCPUs (AMD EPYC)", "time_is_shared_with": ["r²SCAN+D3, Reuss's bound, as under hydrostatic pressure", "r²SCAN+D3"]}, {"method": "r²SCAN+D3, Reuss's bound, as under hydrostatic pressure", "program": "our DFT code", "structure_from": "r²SCAN+D3", "calculation": "small strains", "values": {"bulk modulus": 30.3}, "minus_measured": {"bulk modulus": -3.9}, "vCPU_hours": 1.3, "longest_run": "Our DFT code, r²SCAN+D3 relaxation in a fixed cell for the elastic constants (2 atoms, 18×18×18 k-mesh, 4 steps): 98 s on 16 vCPUs (AMD EPYC)", "time_is_shared_with": ["r²SCAN+D3, Hill's mean", "r²SCAN+D3"]}, {"method": "r²SCAN+D4", "program": "our DFT code", "structure_from": "r²SCAN+D4", "calculation": "small strains", "values": {"isotropic shear modulus": 15.9, "isotropic Poisson's ratio": 0.289, "elastic constant C₁₁": 77.4, "elastic constant C₁₂": 24.8, "elastic constant C₁₃": 22.1, "elastic constant C₃₃": 30.4, "elastic constant C₄₄": 14.4, "elastic constant C₆₆": 26.3}, "minus_measured": {"isotropic shear modulus": 4.0, "isotropic Poisson's ratio": -0.041, "elastic constant C₁₁": 14.0, "elastic constant C₁₂": 0.3, "elastic constant C₁₃": -2.8, "elastic constant C₃₃": -7.5, "elastic constant C₄₄": 2.9, "elastic constant C₆₆": 6.9}, "vCPU_hours": 1.3, "longest_run": "Our DFT code, r²SCAN+D4 relaxation in a fixed cell for the elastic constants (2 atoms, 18×18×18 k-mesh, 4 steps): 95 s on 16 vCPUs (Intel Xeon)", "time_is_shared_with": ["r²SCAN+D4, Hill's mean", "r²SCAN+D4, Reuss's bound, as under hydrostatic pressure"]}, {"method": "r²SCAN+D4, Hill's mean", "program": "our DFT code", "structure_from": "r²SCAN+D4", "calculation": "small strains", "values": {"bulk modulus": 32.2}, "minus_measured": {"bulk modulus": -2.0}, "vCPU_hours": 1.3, "longest_run": "Our DFT code, r²SCAN+D4 relaxation in a fixed cell for the elastic constants (2 atoms, 18×18×18 k-mesh, 4 steps): 95 s on 16 vCPUs (Intel Xeon)", "time_is_shared_with": ["r²SCAN+D4, Reuss's bound, as under hydrostatic pressure", "r²SCAN+D4"]}, {"method": "r²SCAN+D4, Reuss's bound, as under hydrostatic pressure", "program": "our DFT code", "structure_from": "r²SCAN+D4", "calculation": "small strains", "values": {"bulk modulus": 28.6}, "minus_measured": {"bulk modulus": -5.6}, "vCPU_hours": 1.3, "longest_run": "Our DFT code, r²SCAN+D4 relaxation in a fixed cell for the elastic constants (2 atoms, 18×18×18 k-mesh, 4 steps): 95 s on 16 vCPUs (Intel Xeon)", "time_is_shared_with": ["r²SCAN+D4, Hill's mean", "r²SCAN+D4"]}, {"method": "r²SCAN+rVV10", "program": "our DFT code", "structure_from": "r²SCAN+rVV10", "calculation": "small strains", "values": {"isotropic shear modulus": 17.2, "isotropic Poisson's ratio": 0.288, "elastic constant C₁₁": 80.5, "elastic constant C₁₂": 25.3, "elastic constant C₁₃": 24.0, "elastic constant C₃₃": 34.4, "elastic constant C₄₄": 16.4, "elastic constant C₆₆": 27.6}, "minus_measured": {"isotropic shear modulus": 5.3, "isotropic Poisson's ratio": -0.042, "elastic constant C₁₁": 17.1, "elastic constant C₁₂": 0.8, "elastic constant C₁₃": -0.9, "elastic constant C₃₃": -3.5, "elastic constant C₄₄": 4.9, "elastic constant C₆₆": 8.2}, "vCPU_hours": 0.84, "longest_run": "Our DFT code, r²SCAN+rVV10 relaxation in a fixed cell for the elastic constants (2 atoms, 18×18×18 k-mesh, 4 steps): 59 s on 16 vCPUs (AMD EPYC)", "time_is_shared_with": ["r²SCAN+rVV10, Hill's mean", "r²SCAN+rVV10, Reuss's bound, as under hydrostatic pressure"]}, {"method": "r²SCAN+rVV10, Hill's mean", "program": "our DFT code", "structure_from": "r²SCAN+rVV10", "calculation": "small strains", "values": {"bulk modulus": 34.8}, "minus_measured": {"bulk modulus": 0.6}, "vCPU_hours": 0.84, "longest_run": "Our DFT code, r²SCAN+rVV10 relaxation in a fixed cell for the elastic constants (2 atoms, 18×18×18 k-mesh, 4 steps): 59 s on 16 vCPUs (AMD EPYC)", "time_is_shared_with": ["r²SCAN+rVV10, Reuss's bound, as under hydrostatic pressure", "r²SCAN+rVV10"]}, {"method": "r²SCAN+rVV10, Reuss's bound, as under hydrostatic pressure", "program": "our DFT code", "structure_from": "r²SCAN+rVV10", "calculation": "small strains", "values": {"bulk modulus": 31.6}, "minus_measured": {"bulk modulus": -2.6}, "vCPU_hours": 0.84, "longest_run": "Our DFT code, r²SCAN+rVV10 relaxation in a fixed cell for the elastic constants (2 atoms, 18×18×18 k-mesh, 4 steps): 59 s on 16 vCPUs (AMD EPYC)", "time_is_shared_with": ["r²SCAN+rVV10, Hill's mean", "r²SCAN+rVV10"]}, {"method": "r²SCAN, Hill's mean", "program": "our DFT code", "structure_from": "r²SCAN", "calculation": "small strains", "values": {"bulk modulus": 28.7}, "minus_measured": {"bulk modulus": -5.5}, "vCPU_hours": 1.3, "longest_run": "Our DFT code, r²SCAN relaxation in a fixed cell for the elastic constants (2 atoms, 18×18×18 k-mesh, 4 steps): 94 s on 16 vCPUs (Intel Xeon)", "time_is_shared_with": ["r²SCAN, Reuss's bound, as under hydrostatic pressure", "r²SCAN"]}, {"method": "r²SCAN, Hill's mean", "program": "VASP 6.6.1", "structure_from": "r²SCAN", "calculation": "small strains", "values": {"bulk modulus": 29.4}, "minus_measured": {"bulk modulus": -4.8}}, {"method": "r²SCAN, Reuss's bound, as under hydrostatic pressure", "program": "our DFT code", "structure_from": "r²SCAN", "calculation": "small strains", "values": {"bulk modulus": 24.4}, "minus_measured": {"bulk modulus": -9.8}, "vCPU_hours": 1.3, "longest_run": "Our DFT code, r²SCAN relaxation in a fixed cell for the elastic constants (2 atoms, 18×18×18 k-mesh, 4 steps): 94 s on 16 vCPUs (Intel Xeon)", "time_is_shared_with": ["r²SCAN, Hill's mean", "r²SCAN"]}, {"method": "r²SCAN, Reuss's bound, as under hydrostatic pressure", "program": "VASP 6.6.1", "structure_from": "r²SCAN", "calculation": "small strains", "values": {"bulk modulus": 25.3}, "minus_measured": {"bulk modulus": -8.9}}], "hybrid functionals": [{"method": "B3LYP", "program": "our DFT code", "structure_from": "B3LYP", "calculation": "small strains in a hybrid", "notes": ["Our DFT code strained the relaxed crystal in B3LYP. Its stresses are corrected for a coarse k-mesh by runs of r²SCAN."], "caution": "Some of these results are doubtful; see the notes after them.", "values": {"isotropic shear modulus": 7.54, "isotropic Poisson's ratio": 0.271, "elastic constant C₁₁": 55.7, "elastic constant C₁₂": 16.6, "elastic constant C₁₃": 10.4, "elastic constant C₃₃": 7.0, "elastic constant C₄₄": 3.8, "elastic constant C₆₆": 19.6}, "minus_measured": {"isotropic shear modulus": -4.36, "isotropic Poisson's ratio": -0.059, "elastic constant C₁₁": -7.7, "elastic constant C₁₂": -7.9, "elastic constant C₁₃": -14.5, "elastic constant C₃₃": -30.9, "elastic constant C₄₄": -7.7, "elastic constant C₆₆": 0.2}, "vCPU_hours": 13, "longest_run": "Our DFT code, B3LYP relaxation in a fixed cell for the elastic constants (2 atoms, 675 k-points, 3 steps): 8.9 min on 16 vCPUs (Intel Xeon)", "time_is_shared_with": ["B3LYP, Hill's mean", "B3LYP, Reuss's bound, as under hydrostatic pressure"], "notes_on_the_results": {"notes": ["With 1,024 k-points on the coarse mesh in place of 675, the bulk and shear moduli are 13.9 and 7.4 GPa, and single strains' stiffnesses move by up to 3%."]}}, {"method": "B3LYP, Hill's mean", "program": "our DFT code", "structure_from": "B3LYP", "calculation": "small strains in a hybrid", "notes": ["Our DFT code strained the relaxed crystal in B3LYP. Its stresses are corrected for a coarse k-mesh by runs of r²SCAN."], "caution": "Some of these results are doubtful; see the notes after them.", "values": {"bulk modulus": 13.9}, "minus_measured": {"bulk modulus": -20.3}, "vCPU_hours": 13, "longest_run": "Our DFT code, B3LYP relaxation in a fixed cell for the elastic constants (2 atoms, 675 k-points, 3 steps): 8.9 min on 16 vCPUs (Intel Xeon)", "time_is_shared_with": ["B3LYP, Reuss's bound, as under hydrostatic pressure", "B3LYP"], "notes_on_the_results": {"notes": ["With 1,024 k-points on the coarse mesh in place of 675, the bulk and shear moduli are 13.9 and 7.4 GPa, and single strains' stiffnesses move by up to 3%."]}}, {"method": "B3LYP, Reuss's bound, as under hydrostatic pressure", "program": "our DFT code", "structure_from": "B3LYP", "calculation": "small strains in a hybrid", "notes": ["Our DFT code strained the relaxed crystal in B3LYP. Its stresses are corrected for a coarse k-mesh by runs of r²SCAN."], "caution": "Some of these results are doubtful; see the notes after them.", "values": {"bulk modulus": 6.48}, "minus_measured": {"bulk modulus": -27.72}, "vCPU_hours": 13, "longest_run": "Our DFT code, B3LYP relaxation in a fixed cell for the elastic constants (2 atoms, 675 k-points, 3 steps): 8.9 min on 16 vCPUs (Intel Xeon)", "time_is_shared_with": ["B3LYP, Hill's mean", "B3LYP"], "notes_on_the_results": {"notes": ["With 1,024 k-points on the coarse mesh in place of 675, the bulk and shear moduli are 13.9 and 7.4 GPa, and single strains' stiffnesses move by up to 3%."]}}, {"method": "HSE06+D3", "program": "our DFT code", "structure_from": "HSE06+D3", "calculation": "small strains in HSE06", "notes": ["Our DFT code strained the relaxed crystal in HSE06+D3. Its stresses are corrected for a coarse k-mesh by runs of r²SCAN+rVV10."], "caution": "Some of these results are doubtful; see the notes after them.", "values": {"isotropic shear modulus": 25.6, "isotropic Poisson's ratio": 0.266, "elastic constant C₁₁": 98.2, "elastic constant C₁₂": 27.1, "elastic constant C₁₃": 31.7, "elastic constant C₃₃": 53.7, "elastic constant C₄₄": 30.6, "elastic constant C₆₆": 35.5}, "minus_measured": {"isotropic shear modulus": 13.7, "isotropic Poisson's ratio": -0.064, "elastic constant C₁₁": 34.8, "elastic constant C₁₂": 2.6, "elastic constant C₁₃": 6.8, "elastic constant C₃₃": 15.8, "elastic constant C₄₄": 19.1, "elastic constant C₆₆": 16.1}, "vCPU_hours": 6.4, "longest_run": "Our DFT code, HSE06+D3 single point for the elastic constants (2 atoms, 10×10×10 k-mesh): 3.4 min on 16 vCPUs (Intel Xeon)", "time_is_shared_with": ["HSE06+D3, Hill's mean", "HSE06+D3, Reuss's bound, as under hydrostatic pressure"]}, {"method": "HSE06+D3, Hill's mean", "program": "our DFT code", "structure_from": "HSE06+D3", "calculation": "small strains in HSE06", "notes": ["Our DFT code strained the relaxed crystal in HSE06+D3. Its stresses are corrected for a coarse k-mesh by runs of r²SCAN+rVV10."], "caution": "Some of these results are doubtful; see the notes after them.", "values": {"bulk modulus": 46.2}, "minus_measured": {"bulk modulus": 12.0}, "vCPU_hours": 6.4, "longest_run": "Our DFT code, HSE06+D3 single point for the elastic constants (2 atoms, 10×10×10 k-mesh): 3.4 min on 16 vCPUs (Intel Xeon)", "time_is_shared_with": ["HSE06+D3, Reuss's bound, as under hydrostatic pressure", "HSE06+D3"]}, {"method": "HSE06+D3, on the crystal relaxed again in that", "program": "our DFT code", "relaxed_again_from": "HSE06", "calculation": "small strains in HSE06", "qualified_as": {"isotropic shear modulus": "relaxed again to a volume 8% smaller than its ground state's", "isotropic Poisson's ratio": "relaxed again to a volume 8% smaller than its ground state's", "elastic constant C₁₁": "relaxed again to a volume 8% smaller than its ground state's", "elastic constant C₁₂": "relaxed again to a volume 8% smaller than its ground state's", "elastic constant C₁₃": "relaxed again to a volume 8% smaller than its ground state's", "elastic constant C₃₃": "relaxed again to a volume 8% smaller than its ground state's", "elastic constant C₄₄": "relaxed again to a volume 8% smaller than its ground state's", "elastic constant C₆₆": "relaxed again to a volume 8% smaller than its ground state's"}, "caution": "Some of these results are doubtful; see the notes after them.", "values": {"isotropic shear modulus": 25.6, "isotropic Poisson's ratio": 0.266, "elastic constant C₁₁": 98.2, "elastic constant C₁₂": 27.1, "elastic constant C₁₃": 31.7, "elastic constant C₃₃": 53.7, "elastic constant C₄₄": 30.6, "elastic constant C₆₆": 35.5}, "minus_measured": {"isotropic shear modulus": 13.7, "isotropic Poisson's ratio": -0.064, "elastic constant C₁₁": 34.8, "elastic constant C₁₂": 2.6, "elastic constant C₁₃": 6.8, "elastic constant C₃₃": 15.8, "elastic constant C₄₄": 19.1, "elastic constant C₆₆": 16.1}, "vCPU_hours": 12, "longest_run": "Our DFT code, HSE06+D3 relaxation (2 atoms, 9×9×9 k-mesh, 7 steps): 9.8 min on 16 vCPUs (Intel Xeon)", "time_is_shared_with": ["HSE06+D3, on the crystal relaxed again in that, Hill's mean", "HSE06+D3, on the crystal relaxed again in that, Reuss's bound, as under hydrostatic pressure"], "notes_on_the_results": {"notes": ["Our DFT code relaxed the crystal again in HSE06+D3, to a volume 8.1% smaller than in HSE06, and strained it in HSE06+D3. Its stresses are corrected for a coarse k-mesh by runs of r²SCAN+rVV10.", "In HSE06+D3 the crystal relaxed again to a volume 8% smaller than its ground state's. So a difference from a value for the ground state's structure may be partly the structure's."]}}, {"method": "HSE06+D3, on the crystal relaxed again in that, Hill's mean", "program": "our DFT code", "relaxed_again_from": "HSE06", "calculation": "small strains in HSE06", "qualified_as": {"bulk modulus": "relaxed again to a volume 8% smaller than its ground state's"}, "caution": "Some of these results are doubtful; see the notes after them.", "values": {"bulk modulus": 46.2}, "minus_measured": {"bulk modulus": 12.0}, "vCPU_hours": 12, "longest_run": "Our DFT code, HSE06+D3 relaxation (2 atoms, 9×9×9 k-mesh, 7 steps): 9.8 min on 16 vCPUs (Intel Xeon)", "time_is_shared_with": ["HSE06+D3, on the crystal relaxed again in that, Reuss's bound, as under hydrostatic pressure", "HSE06+D3, on the crystal relaxed again in that"], "notes_on_the_results": {"notes": ["Our DFT code relaxed the crystal again in HSE06+D3, to a volume 8.1% smaller than in HSE06, and strained it in HSE06+D3. Its stresses are corrected for a coarse k-mesh by runs of r²SCAN+rVV10.", "In HSE06+D3 the crystal relaxed again to a volume 8% smaller than its ground state's. So a difference from a value for the ground state's structure may be partly the structure's."]}}, {"method": "HSE06+D3, on the crystal relaxed again in that, Reuss's bound, as under hydrostatic pressure", "program": "our DFT code", "relaxed_again_from": "HSE06", "calculation": "small strains in HSE06", "qualified_as": {"bulk modulus": "relaxed again to a volume 8% smaller than its ground state's"}, "caution": "Some of these results are doubtful; see the notes after them.", "values": {"bulk modulus": 44.6}, "minus_measured": {"bulk modulus": 10.4}, "vCPU_hours": 12, "longest_run": "Our DFT code, HSE06+D3 relaxation (2 atoms, 9×9×9 k-mesh, 7 steps): 9.8 min on 16 vCPUs (Intel Xeon)", "time_is_shared_with": ["HSE06+D3, on the crystal relaxed again in that, Hill's mean", "HSE06+D3, on the crystal relaxed again in that"], "notes_on_the_results": {"notes": ["Our DFT code relaxed the crystal again in HSE06+D3, to a volume 8.1% smaller than in HSE06, and strained it in HSE06+D3. Its stresses are corrected for a coarse k-mesh by runs of r²SCAN+rVV10.", "In HSE06+D3 the crystal relaxed again to a volume 8% smaller than its ground state's. So a difference from a value for the ground state's structure may be partly the structure's."]}}, {"method": "HSE06+D3, Reuss's bound, as under hydrostatic pressure", "program": "our DFT code", "structure_from": "HSE06+D3", "calculation": "small strains in HSE06", "notes": ["Our DFT code strained the relaxed crystal in HSE06+D3. Its stresses are corrected for a coarse k-mesh by runs of r²SCAN+rVV10."], "caution": "Some of these results are doubtful; see the notes after them.", "values": {"bulk modulus": 44.6}, "minus_measured": {"bulk modulus": 10.4}, "vCPU_hours": 6.4, "longest_run": "Our DFT code, HSE06+D3 single point for the elastic constants (2 atoms, 10×10×10 k-mesh): 3.4 min on 16 vCPUs (Intel Xeon)", "time_is_shared_with": ["HSE06+D3, Hill's mean", "HSE06+D3"]}, {"method": "HSEsol", "program": "our DFT code", "structure_from": "HSEsol", "calculation": "small strains in a hybrid", "notes": ["Our DFT code strained the relaxed crystal in HSEsol. Its stresses are corrected for a coarse k-mesh by runs of r²SCAN."], "caution": "Some of these results are doubtful; see the notes after them.", "values": {"isotropic shear modulus": 20.1, "isotropic Poisson's ratio": 0.281, "elastic constant C₁₁": 87.4, "elastic constant C₁₂": 27.3, "elastic constant C₁₃": 26.4, "elastic constant C₃₃": 41.5, "elastic constant C₄₄": 20.1, "elastic constant C₆₆": 30.0}, "minus_measured": {"isotropic shear modulus": 8.2, "isotropic Poisson's ratio": -0.049, "elastic constant C₁₁": 24.0, "elastic constant C₁₂": 2.8, "elastic constant C₁₃": 1.5, "elastic constant C₃₃": 3.6, "elastic constant C₄₄": 8.6, "elastic constant C₆₆": 10.6}, "vCPU_hours": 8.1, "longest_run": "Our DFT code, HSEsol relaxation in a fixed cell for the elastic constants (2 atoms, 9×9×9 k-mesh, 3 steps): 4.9 min on 16 vCPUs (Intel Xeon)", "time_is_shared_with": ["HSEsol, Hill's mean", "HSEsol, Reuss's bound, as under hydrostatic pressure"], "notes_on_the_results": {"notes": ["With 1,000 k-points on the coarse mesh in place of 729, the bulk and shear moduli are 39.2 and 20.1 GPa, and single strains' stiffnesses move by up to 1%."]}}, {"method": "HSEsol, Hill's mean", "program": "our DFT code", "structure_from": "HSEsol", "calculation": "small strains in a hybrid", "notes": ["Our DFT code strained the relaxed crystal in HSEsol. Its stresses are corrected for a coarse k-mesh by runs of r²SCAN."], "caution": "Some of these results are doubtful; see the notes after them.", "values": {"bulk modulus": 39.2}, "minus_measured": {"bulk modulus": 5.0}, "vCPU_hours": 8.1, "longest_run": "Our DFT code, HSEsol relaxation in a fixed cell for the elastic constants (2 atoms, 9×9×9 k-mesh, 3 steps): 4.9 min on 16 vCPUs (Intel Xeon)", "time_is_shared_with": ["HSEsol, Reuss's bound, as under hydrostatic pressure", "HSEsol"], "notes_on_the_results": {"notes": ["With 1,000 k-points on the coarse mesh in place of 729, the bulk and shear moduli are 39.2 and 20.1 GPa, and single strains' stiffnesses move by up to 1%."]}}, {"method": "HSEsol, Reuss's bound, as under hydrostatic pressure", "program": "our DFT code", "structure_from": "HSEsol", "calculation": "small strains in a hybrid", "notes": ["Our DFT code strained the relaxed crystal in HSEsol. Its stresses are corrected for a coarse k-mesh by runs of r²SCAN."], "caution": "Some of these results are doubtful; see the notes after them.", "values": {"bulk modulus": 36.5}, "minus_measured": {"bulk modulus": 2.3}, "vCPU_hours": 8.1, "longest_run": "Our DFT code, HSEsol relaxation in a fixed cell for the elastic constants (2 atoms, 9×9×9 k-mesh, 3 steps): 4.9 min on 16 vCPUs (Intel Xeon)", "time_is_shared_with": ["HSEsol, Hill's mean", "HSEsol"], "notes_on_the_results": {"notes": ["With 1,000 k-points on the coarse mesh in place of 729, the bulk and shear moduli are 39.2 and 20.1 GPa, and single strains' stiffnesses move by up to 1%."]}}, {"method": "PBE0", "program": "our DFT code", "structure_from": "PBE0", "calculation": "small strains in a hybrid", "notes": ["Our DFT code strained the relaxed crystal in PBE0. Its stresses are corrected for a coarse k-mesh by runs of r²SCAN."], "caution": "Some of these results are doubtful; see the notes after them.", "values": {"isotropic shear modulus": 16.3, "isotropic Poisson's ratio": 0.276, "elastic constant C₁₁": 76.3, "elastic constant C₁₂": 25.5, "elastic constant C₁₃": 21.0, "elastic constant C₃₃": 27.9, "elastic constant C₄₄": 16.1, "elastic constant C₆₆": 25.4}, "minus_measured": {"isotropic shear modulus": 4.4, "isotropic Poisson's ratio": -0.054, "elastic constant C₁₁": 12.9, "elastic constant C₁₂": 1.0, "elastic constant C₁₃": -3.9, "elastic constant C₃₃": -10.0, "elastic constant C₄₄": 4.6, "elastic constant C₆₆": 6.0}, "vCPU_hours": 8.0, "longest_run": "Our DFT code, PBE0 single point for the elastic constants (2 atoms, 1,024 k-points): 5.0 min on 16 vCPUs (AMD EPYC)", "time_is_shared_with": ["PBE0, Hill's mean", "PBE0, Reuss's bound, as under hydrostatic pressure"], "notes_on_the_results": {"notes": ["With 1,024 k-points on the coarse mesh in place of 729, the bulk and shear moduli are 31.0 and 17.1 GPa, and single strains' stiffnesses move by up to 12%."]}}, {"method": "PBE0, Hill's mean", "program": "our DFT code", "structure_from": "PBE0", "calculation": "small strains in a hybrid", "notes": ["Our DFT code strained the relaxed crystal in PBE0. Its stresses are corrected for a coarse k-mesh by runs of r²SCAN."], "caution": "Some of these results are doubtful; see the notes after them.", "values": {"bulk modulus": 30.9}, "minus_measured": {"bulk modulus": -3.3}, "vCPU_hours": 8.0, "longest_run": "Our DFT code, PBE0 single point for the elastic constants (2 atoms, 1,024 k-points): 5.0 min on 16 vCPUs (AMD EPYC)", "time_is_shared_with": ["PBE0, Reuss's bound, as under hydrostatic pressure", "PBE0"], "notes_on_the_results": {"notes": ["With 1,024 k-points on the coarse mesh in place of 729, the bulk and shear moduli are 31.0 and 17.1 GPa, and single strains' stiffnesses move by up to 12%."]}}, {"method": "PBE0, Reuss's bound, as under hydrostatic pressure", "program": "our DFT code", "structure_from": "PBE0", "calculation": "small strains in a hybrid", "notes": ["Our DFT code strained the relaxed crystal in PBE0. Its stresses are corrected for a coarse k-mesh by runs of r²SCAN."], "caution": "Some of these results are doubtful; see the notes after them.", "values": {"bulk modulus": 26.6}, "minus_measured": {"bulk modulus": -7.6}, "vCPU_hours": 8.0, "longest_run": "Our DFT code, PBE0 single point for the elastic constants (2 atoms, 1,024 k-points): 5.0 min on 16 vCPUs (AMD EPYC)", "time_is_shared_with": ["PBE0, Hill's mean", "PBE0"], "notes_on_the_results": {"notes": ["With 1,024 k-points on the coarse mesh in place of 729, the bulk and shear moduli are 31.0 and 17.1 GPa, and single strains' stiffnesses move by up to 12%."]}}, {"method": "r²SCAN0", "program": "our DFT code", "structure_from": "r²SCAN0", "calculation": "small strains in a hybrid", "notes": ["Our DFT code strained the relaxed crystal in r²SCAN0. Its stresses are corrected for a coarse k-mesh by runs of r²SCAN."], "caution": "Some of these results are doubtful; see the notes after them.", "values": {"isotropic shear modulus": 15.9, "isotropic Poisson's ratio": 0.259, "elastic constant C₁₁": 79.7, "elastic constant C₁₂": 23.7, "elastic constant C₁₃": 19.2, "elastic constant C₃₃": 21.4, "elastic constant C₄₄": 14.8, "elastic constant C₆₆": 28.0}, "minus_measured": {"isotropic shear modulus": 4.0, "isotropic Poisson's ratio": -0.071, "elastic constant C₁₁": 16.3, "elastic constant C₁₂": -0.8, "elastic constant C₁₃": -5.7, "elastic constant C₃₃": -16.5, "elastic constant C₄₄": 3.3, "elastic constant C₆₆": 8.6}, "vCPU_hours": 10, "longest_run": "Our DFT code, r²SCAN0 relaxation in a fixed cell for the elastic constants (2 atoms, 675 k-points, 4 steps): 10 min on 16 vCPUs (Intel Xeon)", "time_is_shared_with": ["r²SCAN0, Hill's mean", "r²SCAN0, Reuss's bound, as under hydrostatic pressure"], "notes_on_the_results": {"notes": ["With 800 k-points on the coarse mesh in place of 675, the bulk and shear moduli are 27.1 and 15.0 GPa, and single strains' stiffnesses move by up to 10%."]}}, {"method": "r²SCAN0, Hill's mean", "program": "our DFT code", "structure_from": "r²SCAN0", "calculation": "small strains in a hybrid", "notes": ["Our DFT code strained the relaxed crystal in r²SCAN0. Its stresses are corrected for a coarse k-mesh by runs of r²SCAN."], "caution": "Some of these results are doubtful; see the notes after them.", "values": {"bulk modulus": 27.6}, "minus_measured": {"bulk modulus": -6.6}, "vCPU_hours": 10, "longest_run": "Our DFT code, r²SCAN0 relaxation in a fixed cell for the elastic constants (2 atoms, 675 k-points, 4 steps): 10 min on 16 vCPUs (Intel Xeon)", "time_is_shared_with": ["r²SCAN0, Reuss's bound, as under hydrostatic pressure", "r²SCAN0"], "notes_on_the_results": {"notes": ["With 800 k-points on the coarse mesh in place of 675, the bulk and shear moduli are 27.1 and 15.0 GPa, and single strains' stiffnesses move by up to 10%."]}}, {"method": "r²SCAN0, Reuss's bound, as under hydrostatic pressure", "program": "our DFT code", "structure_from": "r²SCAN0", "calculation": "small strains in a hybrid", "notes": ["Our DFT code strained the relaxed crystal in r²SCAN0. Its stresses are corrected for a coarse k-mesh by runs of r²SCAN."], "caution": "Some of these results are doubtful; see the notes after them.", "values": {"bulk modulus": 21.3}, "minus_measured": {"bulk modulus": -12.9}, "vCPU_hours": 10, "longest_run": "Our DFT code, r²SCAN0 relaxation in a fixed cell for the elastic constants (2 atoms, 675 k-points, 4 steps): 10 min on 16 vCPUs (Intel Xeon)", "time_is_shared_with": ["r²SCAN0, Hill's mean", "r²SCAN0"], "notes_on_the_results": {"notes": ["With 800 k-points on the coarse mesh in place of 675, the bulk and shear moduli are 27.1 and 15.0 GPa, and single strains' stiffnesses move by up to 10%."]}}, {"method": "r²SCANh", "program": "our DFT code", "structure_from": "r²SCANh", "calculation": "small strains in a hybrid", "notes": ["Our DFT code strained the relaxed crystal in r²SCANh. Its stresses are corrected for a coarse k-mesh by runs of r²SCAN."], "caution": "Some of these results are doubtful; see the notes after them.", "values": {"isotropic shear modulus": 14.5, "isotropic Poisson's ratio": 0.287, "elastic constant C₁₁": 74.3, "elastic constant C₁₂": 25.5, "elastic constant C₁₃": 20.2, "elastic constant C₃₃": 25.0, "elastic constant C₄₄": 13.0, "elastic constant C₆₆": 24.4}, "minus_measured": {"isotropic shear modulus": 2.6, "isotropic Poisson's ratio": -0.043, "elastic constant C₁₁": 10.9, "elastic constant C₁₂": 1.0, "elastic constant C₁₃": -4.7, "elastic constant C₃₃": -12.9, "elastic constant C₄₄": 1.5, "elastic constant C₆₆": 5.0}, "vCPU_hours": 9.1, "longest_run": "Our DFT code, r²SCANh single point for the elastic constants (2 atoms, 1,024 k-points): 5.8 min on 16 vCPUs (AMD EPYC)", "time_is_shared_with": ["r²SCANh, Hill's mean", "r²SCANh, Reuss's bound, as under hydrostatic pressure"], "notes_on_the_results": {"notes": ["With 1,024 k-points on the coarse mesh in place of 729, the bulk and shear moduli are 29.2 and 14.8 GPa, and single strains' stiffnesses move by up to 5%."]}}, {"method": "r²SCANh, Hill's mean", "program": "our DFT code", "structure_from": "r²SCANh", "calculation": "small strains in a hybrid", "notes": ["Our DFT code strained the relaxed crystal in r²SCANh. Its stresses are corrected for a coarse k-mesh by runs of r²SCAN."], "caution": "Some of these results are doubtful; see the notes after them.", "values": {"bulk modulus": 29.1}, "minus_measured": {"bulk modulus": -5.1}, "vCPU_hours": 9.1, "longest_run": "Our DFT code, r²SCANh single point for the elastic constants (2 atoms, 1,024 k-points): 5.8 min on 16 vCPUs (AMD EPYC)", "time_is_shared_with": ["r²SCANh, Reuss's bound, as under hydrostatic pressure", "r²SCANh"], "notes_on_the_results": {"notes": ["With 1,024 k-points on the coarse mesh in place of 729, the bulk and shear moduli are 29.2 and 14.8 GPa, and single strains' stiffnesses move by up to 5%."]}}, {"method": "r²SCANh, Reuss's bound, as under hydrostatic pressure", "program": "our DFT code", "structure_from": "r²SCANh", "calculation": "small strains in a hybrid", "notes": ["Our DFT code strained the relaxed crystal in r²SCANh. Its stresses are corrected for a coarse k-mesh by runs of r²SCAN."], "caution": "Some of these results are doubtful; see the notes after them.", "values": {"bulk modulus": 24.3}, "minus_measured": {"bulk modulus": -9.9}, "vCPU_hours": 9.1, "longest_run": "Our DFT code, r²SCANh single point for the elastic constants (2 atoms, 1,024 k-points): 5.8 min on 16 vCPUs (AMD EPYC)", "time_is_shared_with": ["r²SCANh, Hill's mean", "r²SCANh"], "notes_on_the_results": {"notes": ["With 1,024 k-points on the coarse mesh in place of 729, the bulk and shear moduli are 29.2 and 14.8 GPa, and single strains' stiffnesses move by up to 5%."]}}]}, "without_a_value": [{"methods": ["small strains, on AM05 in VASP", "small strains, on optB86b-vdW in VASP", "small strains, on vdW-DF-cx in VASP", "small strains, on SCAN in VASP", "small strains, on revTPSS in VASP", "small strains, on MS2 in VASP", "small strains, on OFR2 in VASP"], "why": "It ran, and gave no value of this that we count. Its report says: Stiffness: no reliable result. The energy jumps in a strained cell, as it does where the electrons end in another state, so the stresses give no reliable elastic constants."}], "notes_on_the_results": {"notes_on_several_methods": [{"methods": ["B3LYP", "B3LYP, Hill's mean", "B3LYP, Reuss's bound, as under hydrostatic pressure", "HSE06+D3", "HSE06+D3, Hill's mean", "HSE06+D3, on the crystal relaxed again in that", "HSE06+D3, on the crystal relaxed again in that, Hill's mean", "HSE06+D3, on the crystal relaxed again in that, Reuss's bound, as under hydrostatic pressure", "HSE06+D3, Reuss's bound, as under hydrostatic pressure", "HSEsol", "HSEsol, Hill's mean", "HSEsol, Reuss's bound, as under hydrostatic pressure", "PBE0", "PBE0, Hill's mean", "PBE0, Reuss's bound, as under hydrostatic pressure", "r²SCAN0", "r²SCAN0, Hill's mean", "r²SCAN0, Reuss's bound, as under hydrostatic pressure", "r²SCANh", "r²SCANh, Hill's mean", "r²SCANh, Reuss's bound, as under hydrostatic pressure"], "note": "r²SCAN has next to no gap there, so that correction is rough."}, {"methods": ["HSE06+D3", "HSE06+D3, Hill's mean", "HSE06+D3, on the crystal relaxed again in that", "HSE06+D3, on the crystal relaxed again in that, Hill's mean", "HSE06+D3, on the crystal relaxed again in that, Reuss's bound, as under hydrostatic pressure", "HSE06+D3, Reuss's bound, as under hydrostatic pressure"], "note": "With 1,000 k-points on the coarse mesh in place of 729, the bulk and shear moduli are 46.2 and 25.5 GPa, and single strains' stiffnesses move by up to 1%."}]}}